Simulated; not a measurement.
{"formula": "LuMnO3", "space_group": "P6_3cm", "property": "cell", "units": {"volume": "Å³ per atom", "a": "Å", "c": "Å"}, "notes": ["The measured volume is a single paper's, mostly at room temperature, and other papers' can differ from it by 1 or 2%.", "A calculated cell leaves out zero-point and thermal expansion, unless its method names them.", "The starting structure is a measured one from the Crystallography Open Database, with 30 atoms in the primitive cell.", "The ground states with a U are in r²SCAN+U (U = 1.7 eV on Mn) and PBE+U (U = 3.9 eV on Mn).", "Each ground state has the lowest of a few collinear magnetic orders, which needn't be the real crystal's.", "A method without structure_from relaxed the crystal itself. Its time sums all of its runs on this crystal, with any search of magnetic orders. A method with structure_from starts from that ground state, whose runs its time leaves out, and so does one with relaxed_again_from, which then relaxes the crystal by its own method. Runs on elements and free atoms, which many crystals share, are mostly left out too. Machines differ, so like runs' times can differ severalfold. K-points are counted before symmetry."], "measured": [{"quantity": "volume", "value": 11.96, "conditions": "at 293 K", "source": "Acta Crystallographica E, 2001; COD 2200582"}, {"quantity": "a", "value": 6.038, "conditions": "at 293 K", "source": "Acta Crystallographica E, 2001; COD 2200582"}, {"quantity": "c", "value": 11.361, "conditions": "at 293 K", "source": "Acta Crystallographica E, 2001; COD 2200582"}], "calculated": {"the local density approximation": [{"method": "LDA", "program": "our DFT code", "values": {"volume": 11.21, "a": 5.865, "c": 11.286}, "minus_measured": {"volume": -0.75, "a": -0.173, "c": -0.075}, "volume_above_measured_percent": -6.3, "magnetic_order": "antiferromagnetic, undecided", "vCPU_hours": 6.9, "longest_run": "Our DFT code, LDA single point with band energies (30 atoms, 192 k-points, bands at 208 k-points, spin-polarised): 3.7 min on 16 vCPUs (AMD EPYC)"}], "GGAs": [{"method": "AM05", "program": "VASP 6.6.1", "values": {"volume": 11.72, "a": 5.972, "c": 11.385}, "minus_measured": {"volume": -0.24, "a": -0.066, "c": 0.024}, "volume_above_measured_percent": -2.0, "magnetic_order": "ferrimagnetic, undecided"}, {"method": "BLYP", "program": "our DFT code", "values": {"volume": 12.48, "a": 6.117, "c": 11.559}, "minus_measured": {"volume": 0.52, "a": 0.079, "c": 0.198}, "volume_above_measured_percent": 4.4, "magnetic_order": "antiferromagnetic, undecided", "vCPU_hours": 7.0, "longest_run": "Our DFT code, BLYP single point with band energies (30 atoms, 144 k-points, bands at 208 k-points, spin-polarised): 4.3 min on 16 vCPUs (Intel Xeon)"}, {"method": "PBE", "program": "our DFT code", "values": {"volume": 12.12, "a": 6.049, "c": 11.471}, "minus_measured": {"volume": 0.16, "a": 0.011, "c": 0.11}, "volume_above_measured_percent": 1.3, "magnetic_order": "ferrimagnetic, undecided", "vCPU_hours": 5.9, "longest_run": "Our DFT code, PBE single point with band energies (30 atoms, 144 k-points, bands at 108 k-points, spin-polarised): 2.8 min on 16 vCPUs (AMD EPYC)"}, {"method": "PBEsol", "program": "our DFT code", "values": {"volume": 11.62, "a": 5.951, "c": 11.368}, "minus_measured": {"volume": -0.34, "a": -0.087, "c": 0.007}, "volume_above_measured_percent": -2.8, "magnetic_order": "ferrimagnetic, undecided", "vCPU_hours": 7.3, "longest_run": "Our DFT code, PBEsol single point (60 atoms, 72 k-points, spin-polarised): 3.0 min on 16 vCPUs (Intel Xeon)"}, {"method": "revPBE", "program": "our DFT code", "values": {"volume": 12.4, "a": 6.105, "c": 11.524}, "minus_measured": {"volume": 0.44, "a": 0.067, "c": 0.163}, "volume_above_measured_percent": 3.7, "magnetic_order": "ferrimagnetic, undecided", "vCPU_hours": 5.8, "longest_run": "Our DFT code, revPBE single point with band energies (30 atoms, 144 k-points, bands at 77 k-points, spin-polarised): 2.3 min on 16 vCPUs (Intel Xeon)"}, {"method": "RPBE", "program": "our DFT code", "values": {"volume": 12.5, "a": 6.125, "c": 11.544}, "minus_measured": {"volume": 0.54, "a": 0.087, "c": 0.183}, "volume_above_measured_percent": 4.6, "magnetic_order": "ferrimagnetic, undecided", "vCPU_hours": 7.4, "longest_run": "Our DFT code, RPBE single point (60 atoms, 72 k-points, spin-polarised): 6.5 min on 16 vCPUs (AMD EPYC)"}, {"method": "PBEsol, at 300 K with vibrations, on the crystal relaxed again in that", "program": "Our DFT code; the learned potential PET-OMat", "relaxed_again_from": "r²SCAN+U", "calculation": "quasi-harmonic phonons", "magnetic_order_of_its_ground_state": "ferrimagnetic, undecided", "notes": ["Learned potentials only chose its wavevectors and screened its stability."], "values": {"volume": 11.75}, "details": {"volume": "and 11.62 without them"}, "minus_measured": {"volume": -0.21}, "vCPU_hours": 287, "longest_run": "Our DFT code, PBEsol single point (60 atoms, 84 k-points, spin-polarised): 38 min on 16 vCPUs (Intel Xeon)"}], "GGAs with dispersion forces": [{"method": "BEEF-vdW", "program": "VASP 6.6.1", "values": {"volume": 12.36, "a": 6.1, "c": 11.508}, "minus_measured": {"volume": 0.4, "a": 0.062, "c": 0.147}, "volume_above_measured_percent": 3.4, "magnetic_order": "ferrimagnetic, undecided"}, {"method": "optB86b-vdW", "program": "VASP 6.6.1", "values": {"volume": 11.87, "a": 5.994, "c": 11.446}, "minus_measured": {"volume": -0.09, "a": -0.044, "c": 0.085}, "volume_above_measured_percent": -0.7, "magnetic_order": "ferrimagnetic, undecided"}, {"method": "optB88-vdW", "program": "VASP 6.6.1", "values": {"volume": 12.0, "a": 6.018, "c": 11.474}, "minus_measured": {"volume": 0.04, "a": -0.02, "c": 0.113}, "volume_above_measured_percent": 0.3, "magnetic_order": "ferrimagnetic, undecided"}, {"method": "PBE+D3", "program": "our DFT code", "values": {"volume": 11.91, "a": 6.004, "c": 11.44}, "minus_measured": {"volume": -0.05, "a": -0.034, "c": 0.079}, "volume_above_measured_percent": -0.4, "magnetic_order": "ferrimagnetic, undecided", "vCPU_hours": 5.6, "longest_run": "Our DFT code, PBE+D3 single point with band energies (30 atoms, 144 k-points, bands at 111 k-points, spin-polarised): 2.5 min on 16 vCPUs (AMD EPYC)"}, {"method": "rev-vdW-DF2", "program": "VASP 6.6.1", "values": {"volume": 11.9, "a": 6.001, "c": 11.451}, "minus_measured": {"volume": -0.06, "a": -0.037, "c": 0.09}, "volume_above_measured_percent": -0.4, "magnetic_order": "antiferromagnetic, undecided"}, {"method": "revPBE+D3", "program": "our DFT code", "values": {"volume": 11.97, "a": 6.014, "c": 11.465}, "minus_measured": {"volume": 0.01, "a": -0.024, "c": 0.104}, "volume_above_measured_percent": 0.1, "magnetic_order": "ferrimagnetic, undecided", "vCPU_hours": 6.1, "longest_run": "Our DFT code, revPBE+D3 single point with band energies (30 atoms, 144 k-points, bands at 108 k-points, spin-polarised): 3.9 min on 16 vCPUs (Intel Xeon)"}, {"method": "rVV10", "program": "VASP 6.6.1", "values": {"volume": 12.25, "a": 6.062, "c": 11.548}, "minus_measured": {"volume": 0.29, "a": 0.024, "c": 0.187}, "volume_above_measured_percent": 2.5, "magnetic_order": "ferrimagnetic, undecided"}, {"method": "vdW-DF-cx", "program": "VASP 6.6.1", "values": {"volume": 11.73, "a": 5.968, "c": 11.414}, "minus_measured": {"volume": -0.23, "a": -0.07, "c": 0.053}, "volume_above_measured_percent": -1.9, "magnetic_order": "ferrimagnetic, undecided"}, {"method": "vdW-DF2", "program": "VASP 6.6.1", "values": {"volume": 12.75, "a": 6.155, "c": 11.659}, "minus_measured": {"volume": 0.79, "a": 0.117, "c": 0.298}, "volume_above_measured_percent": 6.6, "magnetic_order": "antiferromagnetic, undecided"}, {"method": "vdW-DF3-opt2", "program": "VASP 6.6.1", "values": {"volume": 11.84, "a": 5.988, "c": 11.441}, "minus_measured": {"volume": -0.12, "a": -0.05, "c": 0.08}, "volume_above_measured_percent": -1.0, "magnetic_order": "ferrimagnetic, undecided"}], "meta-GGAs": [{"method": "LAK", "program": "VASP 6.6.1", "values": {"volume": 12.31, "a": 6.091, "c": 11.49}, "minus_measured": {"volume": 0.35, "a": 0.053, "c": 0.129}, "volume_above_measured_percent": 2.9, "magnetic_order": "antiferromagnetic"}, {"method": "MS2", "program": "VASP 6.6.1", "values": {"volume": 11.82, "a": 5.992, "c": 11.406}, "minus_measured": {"volume": -0.14, "a": -0.046, "c": 0.045}, "volume_above_measured_percent": -1.1, "magnetic_order": "antiferromagnetic"}, {"method": "r²SCAN", "program": "our DFT code", "values": {"volume": 11.86, "a": 6.007, "c": 11.387}, "minus_measured": {"volume": -0.1, "a": -0.031, "c": 0.026}, "volume_above_measured_percent": -0.8, "magnetic_order": "ferrimagnetic, undecided", "vCPU_hours": 7.2, "longest_run": "Our DFT code, r²SCAN single point (60 atoms, 72 k-points, spin-polarised): 3.8 min on 16 vCPUs (Intel Xeon)"}, {"method": "r²SCAN", "program": "VASP 6.6.1", "values": {"volume": 11.95, "a": 6.024, "c": 11.408}, "minus_measured": {"volume": -0.01, "a": -0.014, "c": 0.047}, "volume_above_measured_percent": -0.1, "magnetic_order": "ferrimagnetic"}, {"method": "r²SCAN+D3", "program": "our DFT code", "values": {"volume": 11.77, "a": 5.988, "c": 11.372}, "minus_measured": {"volume": -0.19, "a": -0.05, "c": 0.011}, "volume_above_measured_percent": -1.5, "magnetic_order": "ferrimagnetic", "vCPU_hours": 6.1, "longest_run": "Our DFT code, r²SCAN+D3 single point (60 atoms, 72 k-points, spin-polarised): 4.5 min on 16 vCPUs (Intel Xeon)"}, {"method": "r²SCAN+D4", "program": "our DFT code", "values": {"volume": 11.79, "a": 5.992, "c": 11.374}, "minus_measured": {"volume": -0.17, "a": -0.046, "c": 0.013}, "volume_above_measured_percent": -1.4, "magnetic_order": "ferrimagnetic", "vCPU_hours": 5.6, "longest_run": "Our DFT code, r²SCAN+D4 relaxation (60 atoms, 45 k-points, spin-polarised, 5 steps): 4.6 min on 16 vCPUs (Intel Xeon)"}, {"method": "r²SCAN+rVV10", "program": "our DFT code", "values": {"volume": 11.75, "a": 5.983, "c": 11.373}, "minus_measured": {"volume": -0.21, "a": -0.055, "c": 0.012}, "volume_above_measured_percent": -1.7, "magnetic_order": "ferrimagnetic", "vCPU_hours": 5.9, "longest_run": "Our DFT code, r²SCAN+rVV10 single point with band energies (30 atoms, 144 k-points, bands at 110 k-points, spin-polarised): 2.8 min on 16 vCPUs (Intel Xeon)"}, {"method": "SCAN", "program": "VASP 6.6.1", "values": {"volume": 11.79, "a": 5.99, "c": 11.378}, "minus_measured": {"volume": -0.17, "a": -0.048, "c": 0.017}, "volume_above_measured_percent": -1.4, "magnetic_order": "antiferromagnetic"}], "functionals with a Hubbard U": [{"method": "PBE+U", "program": "our DFT code", "values": {"volume": 12.38, "a": 6.113, "c": 11.477}, "minus_measured": {"volume": 0.42, "a": 0.075, "c": 0.116}, "volume_above_measured_percent": 3.5, "magnetic_order": "ferrimagnetic, undecided", "vCPU_hours": 6.5, "longest_run": "Our DFT code, PBE+U single point with band energies (30 atoms, 320 k-points, bands at 52 k-points, spin-polarised): 2.9 min on 16 vCPUs (AMD EPYC)"}, {"method": "r²SCAN+U", "program": "our DFT code", "values": {"volume": 11.96, "a": 6.03, "c": 11.391}, "minus_measured": {"volume": 0.0, "a": -0.008, "c": 0.03}, "volume_above_measured_percent": 0.0, "magnetic_order": "ferrimagnetic, undecided", "vCPU_hours": 8.0, "longest_run": "Our DFT code, r²SCAN+U single point (30 atoms, 144 k-points, spin-polarised): 2.5 min on 16 vCPUs (Intel Xeon)"}, {"method": "r²SCAN+U, at 300 K with vibrations", "program": "Our DFT code; the learned potential PET-OMat", "structure_from": "r²SCAN+U", "calculation": "quasi-harmonic phonons", "magnetic_order_of_its_ground_state": "ferrimagnetic, undecided", "notes": ["Learned potentials only chose its wavevectors and screened its stability."], "values": {"volume": 12.08}, "details": {"volume": "and 11.96 without them"}, "minus_measured": {"volume": 0.12}, "vCPU_hours": 65, "longest_run": "Our DFT code, r²SCAN+U single point (60 atoms, 45 k-points, spin-polarised): 7.1 min on 16 vCPUs (AMD EPYC)"}], "hybrid functionals": [{"method": "B3LYP", "program": "our DFT code", "values": {"volume": 12.24, "a": 6.09, "c": 11.432}, "minus_measured": {"volume": 0.28, "a": 0.052, "c": 0.071}, "volume_above_measured_percent": 2.4, "magnetic_order": "ferrimagnetic, undecided", "vCPU_hours": 17, "longest_run": "Our DFT code, B3LYP single point (30 atoms, 18 k-points, spin-polarised): 4.8 min on 32 vCPUs (Intel Xeon)"}, {"method": "HSE06", "program": "our DFT code", "values": {"volume": 11.95, "a": 6.039, "c": 11.348}, "minus_measured": {"volume": -0.01, "a": 0.001, "c": -0.013}, "volume_above_measured_percent": -0.1, "magnetic_order": "ferrimagnetic, undecided", "vCPU_hours": 15, "longest_run": "Our DFT code, r²SCAN single point (60 atoms, 72 k-points, spin-polarised): 3.8 min on 16 vCPUs (Intel Xeon)"}, {"method": "HSE06+D3", "program": "our DFT code", "values": {"volume": 11.72, "a": 5.991, "c": 11.309}, "minus_measured": {"volume": -0.24, "a": -0.047, "c": -0.052}, "volume_above_measured_percent": -2.0, "magnetic_order": "ferrimagnetic", "vCPU_hours": 22, "longest_run": "Our DFT code, HSE06+D3 single point (30 atoms, 32 k-points, spin-polarised): 8.7 min on 32 vCPUs (AMD EPYC)"}, {"method": "HSEsol", "program": "our DFT code", "values": {"volume": 11.63, "a": 5.977, "c": 11.277}, "minus_measured": {"volume": -0.33, "a": -0.061, "c": -0.084}, "volume_above_measured_percent": -2.7, "magnetic_order": "ferrimagnetic, undecided", "vCPU_hours": 25, "longest_run": "Our DFT code, HSEsol relaxation (30 atoms, 18 k-points, spin-polarised, 5 steps): 9.9 min on 32 vCPUs (AMD EPYC)"}, {"method": "PBE0", "program": "our DFT code", "values": {"volume": 11.95, "a": 6.038, "c": 11.349}, "minus_measured": {"volume": -0.01, "a": 0.0, "c": -0.012}, "volume_above_measured_percent": -0.1, "magnetic_order": "ferrimagnetic, undecided", "vCPU_hours": 22, "longest_run": "Our DFT code, PBE0 single point (30 atoms, 18 k-points, spin-polarised): 7.3 min on 32 vCPUs (AMD EPYC)"}, {"method": "r²SCAN0", "program": "our DFT code", "values": {"volume": 11.8, "a": 6.01, "c": 11.32}, "minus_measured": {"volume": -0.16, "a": -0.028, "c": -0.041}, "volume_above_measured_percent": -1.3, "magnetic_order": "ferrimagnetic, undecided", "vCPU_hours": 19, "longest_run": "Our DFT code, r²SCAN0 single point (30 atoms, 18 k-points, spin-polarised): 6.4 min on 32 vCPUs (Intel Xeon)"}, {"method": "r²SCANh", "program": "our DFT code", "values": {"volume": 11.85, "a": 6.013, "c": 11.352}, "minus_measured": {"volume": -0.11, "a": -0.025, "c": -0.009}, "volume_above_measured_percent": -0.9, "magnetic_order": "ferrimagnetic, undecided", "vCPU_hours": 14, "longest_run": "Our DFT code, r²SCAN single point (60 atoms, 72 k-points, spin-polarised): 3.8 min on 16 vCPUs (Intel Xeon)"}]}, "without_a_value": [{"methods": ["revTPSS in VASP"], "why": "Our set-up doesn't run it."}, {"methods": ["OFR2 in VASP"], "why": "Our set-up doesn't run it."}, {"methods": ["AFQMC on the volume"], "why": "Our set-up doesn't run it: As it's set up here, AFQMC walks closed shells at one k-point, so it takes only an insulator without moments, and this crystal isn't one."}], "notes_on_the_results": {"notes_on_several_methods": [{"methods": ["AM05", "PBE", "PBEsol", "revPBE", "RPBE", "PBEsol, at 300 K with vibrations, on the crystal relaxed again in that", "BEEF-vdW", "optB86b-vdW", "optB88-vdW", "PBE+D3", "revPBE+D3", "rVV10", "vdW-DF-cx", "vdW-DF3-opt2", "r²SCAN", "r²SCAN+D3", "r²SCAN+D4", "r²SCAN+rVV10", "PBE+U", "r²SCAN+U", "r²SCAN+U, at 300 K with vibrations", "B3LYP", "HSE06", "HSE06+D3", "HSEsol", "PBE0", "r²SCAN0", "r²SCANh"], "note": "Its ground state is ferrimagnetic by opposed spins, unequal in size or number, on sites that are all alike in the starting structure."}]}}